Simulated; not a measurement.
{"formula": "Cu2O(SO4)", "space_group": "C2/m", "property": "cell", "units": {"volume": "Å³ per atom", "a": "Å", "b": "Å", "c": "Å", "β": "degrees"}, "notes": ["The measured volume is a single paper's, mostly at room temperature, and other papers' can differ from it by 1 or 2%.", "A calculated cell leaves out zero-point and thermal expansion, unless its method names them.", "The starting structure is a measured one from the Crystallography Open Database, with 16 atoms in the primitive cell.", "The ground states with a U are in r²SCAN+U (U = 3 eV on Cu).", "Each ground state has the lowest of a few collinear magnetic orders, which needn't be the real crystal's.", "The measured cell has been carried to the calculated one's setting, which needn't be its paper's.", "A method without structure_from relaxed the crystal itself. Its time sums all of its runs on this crystal, with any search of magnetic orders. A method with structure_from starts from that ground state, whose runs its time leaves out, and so does one with relaxed_again_from, which then relaxes the crystal by its own method. Runs on elements and free atoms, which many crystals share, are mostly left out too. Machines differ, so like runs' times can differ severalfold. K-points are counted before symmetry."], "measured": [{"quantity": "volume", "value": 11.94, "conditions": "at an unlisted temperature", "source": "Effenberger, Monatshefte für Chemie - Chemical Monthly, 1985; COD 9009694"}, {"quantity": "a", "value": 9.37, "conditions": "at an unlisted temperature", "source": "Effenberger, Monatshefte für Chemie - Chemical Monthly, 1985; COD 9009694"}, {"quantity": "b", "value": 6.319, "conditions": "at an unlisted temperature", "source": "Effenberger, Monatshefte für Chemie - Chemical Monthly, 1985; COD 9009694"}, {"quantity": "c", "value": 7.639, "conditions": "at an unlisted temperature", "source": "Effenberger, Monatshefte für Chemie - Chemical Monthly, 1985; COD 9009694"}, {"quantity": "β", "value": 122.34, "conditions": "at an unlisted temperature", "source": "Effenberger, Monatshefte für Chemie - Chemical Monthly, 1985; COD 9009694"}], "calculated": {"learned potentials": [{"method": "MACE-MPA-0 (a learned potential that was trained on PBE), at its own relaxed structure and not DFT's", "program": "UPET 0.3.1; MACE 0.3.16; ASE 3.30", "calculation": "a look by learned potentials", "values": {"volume": 12.5}, "minus_measured": {"volume": 0.56}, "vCPU_hours": 0.61, "longest_run": "The learned potentials MACE-MPA-0, PET-MAD, PET-OMat and PET-OMATPES, relaxation in each (32 atoms): 1.9 min on 4 vCPUs (AMD EPYC)", "time_is_shared_with": ["PET-OMATPES", "PET-OMat"]}, {"method": "PET-OMat (a learned potential that was trained on PBE), at its own relaxed structure and not DFT's", "program": "UPET 0.3.1; MACE 0.3.16; ASE 3.30", "calculation": "a look by learned potentials", "values": {"volume": 12.47}, "minus_measured": {"volume": 0.53}, "vCPU_hours": 0.61, "longest_run": "The learned potentials MACE-MPA-0, PET-MAD, PET-OMat and PET-OMATPES, relaxation in each (32 atoms): 1.9 min on 4 vCPUs (AMD EPYC)", "time_is_shared_with": ["PET-OMATPES", "MACE-MPA-0"]}, {"method": "PET-OMATPES (a learned potential that was trained on r²SCAN), at its own relaxed structure and not DFT's", "program": "UPET 0.3.1; MACE 0.3.16; ASE 3.30", "calculation": "a look by learned potentials", "values": {"volume": 11.83}, "minus_measured": {"volume": -0.11}, "vCPU_hours": 0.61, "longest_run": "The learned potentials MACE-MPA-0, PET-MAD, PET-OMat and PET-OMATPES, relaxation in each (32 atoms): 1.9 min on 4 vCPUs (AMD EPYC)", "time_is_shared_with": ["PET-OMat", "MACE-MPA-0"]}], "the local density approximation": [{"method": "LDA", "program": "our DFT code", "notes": ["The ground state's runs didn't search the filling of the open d or f shell, so a state of lower energy, perhaps with a gap, may have been missed."], "values": {"volume": 11.3, "a": 9.135, "b": 6.197, "c": 7.526, "β": 121.93}, "minus_measured": {"volume": -0.64, "a": -0.235, "b": -0.122, "c": -0.113, "β": -0.41}, "volume_above_measured_percent": -5.4, "magnetic_order": "antiferromagnetic", "vCPU_hours": 2.6, "longest_run": "Our DFT code, LDA single point with band energies (32 atoms, 256 k-points, bands at 176 k-points, spin-polarised): 2.2 min on 16 vCPUs (AMD EPYC)"}], "GGAs": [{"method": "AM05", "program": "VASP 6.6.1", "notes": ["The ground state's runs didn't search the filling of the open d or f shell, so a state of lower energy, perhaps with a gap, may have been missed."], "values": {"volume": 12.15, "a": 9.395, "b": 6.34, "c": 7.845, "β": 123.69}, "minus_measured": {"volume": 0.21, "a": 0.025, "b": 0.021, "c": 0.206, "β": 1.35}, "volume_above_measured_percent": 1.7, "magnetic_order": "antiferromagnetic"}, {"method": "BLYP", "program": "our DFT code", "values": {"volume": 13.14, "a": 9.649, "b": 6.548, "c": 8.082, "β": 124.59}, "minus_measured": {"volume": 1.2, "a": 0.279, "b": 0.229, "c": 0.443, "β": 2.25}, "volume_above_measured_percent": 10.0, "magnetic_order": "antiferromagnetic", "vCPU_hours": 2.7, "longest_run": "Our DFT code, BLYP single point with band energies (32 atoms, 216 k-points, bands at 41 k-points, spin-polarised): 2.0 min on 16 vCPUs (Intel Xeon)"}, {"method": "PBE", "program": "VASP 6.6.1", "values": {"volume": 12.62, "a": 9.526, "b": 6.436, "c": 7.937, "β": 123.91}, "minus_measured": {"volume": 0.68, "a": 0.156, "b": 0.117, "c": 0.298, "β": 1.57}, "volume_above_measured_percent": 5.7, "magnetic_order": "antiferromagnetic"}, {"method": "PBE", "program": "our DFT code", "values": {"volume": 12.62, "a": 9.529, "b": 6.433, "c": 7.944, "β": 123.98}, "minus_measured": {"volume": 0.68, "a": 0.159, "b": 0.114, "c": 0.305, "β": 1.64}, "volume_above_measured_percent": 5.7, "magnetic_order": "antiferromagnetic", "vCPU_hours": 2.8, "longest_run": "Our DFT code, PBE single point (32 atoms, 240 k-points, spin-polarised): 2.2 min on 16 vCPUs (Intel Xeon)"}, {"method": "PBEsol", "program": "our DFT code", "values": {"volume": 11.91, "a": 9.331, "b": 6.295, "c": 7.731, "β": 122.95}, "minus_measured": {"volume": -0.03, "a": -0.039, "b": -0.024, "c": 0.092, "β": 0.61}, "volume_above_measured_percent": -0.3, "magnetic_order": "antiferromagnetic", "vCPU_hours": 2.6, "longest_run": "Our DFT code, PBEsol single point with band energies (32 atoms, 240 k-points, bands at 64 k-points, spin-polarised): 2.4 min on 16 vCPUs (Intel Xeon)"}, {"method": "PBEsol", "program": "VASP 6.6.1", "values": {"volume": 11.93, "a": 9.338, "b": 6.303, "c": 7.728, "β": 122.92}, "minus_measured": {"volume": -0.01, "a": -0.032, "b": -0.016, "c": 0.089, "β": 0.58}, "volume_above_measured_percent": -0.1, "magnetic_order": "antiferromagnetic"}, {"method": "revPBE", "program": "our DFT code", "values": {"volume": 13.19, "a": 9.703, "b": 6.522, "c": 8.167, "β": 125.22}, "minus_measured": {"volume": 1.25, "a": 0.333, "b": 0.203, "c": 0.528, "β": 2.88}, "volume_above_measured_percent": 10.5, "magnetic_order": "antiferromagnetic", "vCPU_hours": 2.4, "longest_run": "Our DFT code, revPBE relaxation (16 atoms, 180 k-points, spin-polarised, 10 steps): 87 s on 16 vCPUs (Intel Xeon)"}, {"method": "RPBE", "program": "our DFT code", "values": {"volume": 13.37, "a": 9.753, "b": 6.557, "c": 8.222, "β": 125.52}, "minus_measured": {"volume": 1.43, "a": 0.383, "b": 0.238, "c": 0.583, "β": 3.18}, "volume_above_measured_percent": 12.0, "magnetic_order": "antiferromagnetic", "vCPU_hours": 2.7, "longest_run": "Our DFT code, RPBE single point with band energies (32 atoms, 216 k-points, bands at 88 k-points, spin-polarised): 2.0 min on 16 vCPUs (Intel Xeon)"}], "GGAs with dispersion forces": [{"method": "BEEF-vdW", "program": "VASP 6.6.1", "values": {"volume": 12.79, "a": 9.543, "b": 6.499, "c": 7.918, "β": 123.56}, "minus_measured": {"volume": 0.85, "a": 0.173, "b": 0.18, "c": 0.279, "β": 1.22}, "volume_above_measured_percent": 7.1, "magnetic_order": "antiferromagnetic"}, {"method": "optB86b-vdW", "program": "VASP 6.6.1", "values": {"volume": 12.03, "a": 9.349, "b": 6.343, "c": 7.669, "β": 122.19}, "minus_measured": {"volume": 0.09, "a": -0.021, "b": 0.024, "c": 0.03, "β": -0.15}, "volume_above_measured_percent": 0.7, "magnetic_order": "antiferromagnetic"}, {"method": "optB88-vdW", "program": "VASP 6.6.1", "values": {"volume": 12.14, "a": 9.376, "b": 6.373, "c": 7.681, "β": 122.16}, "minus_measured": {"volume": 0.2, "a": 0.006, "b": 0.054, "c": 0.042, "β": -0.18}, "volume_above_measured_percent": 1.7, "magnetic_order": "antiferromagnetic"}, {"method": "PBE+D3", "program": "our DFT code", "values": {"volume": 12.11, "a": 9.379, "b": 6.352, "c": 7.715, "β": 122.51}, "minus_measured": {"volume": 0.17, "a": 0.009, "b": 0.033, "c": 0.076, "β": 0.17}, "volume_above_measured_percent": 1.4, "magnetic_order": "antiferromagnetic", "vCPU_hours": 2.6, "longest_run": "Our DFT code, PBE+D3 single point with band energies (32 atoms, 252 k-points, bands at 126 k-points, spin-polarised): 1.8 min on 16 vCPUs (AMD EPYC)"}, {"method": "rev-vdW-DF2", "program": "VASP 6.6.1", "values": {"volume": 12.09, "a": 9.362, "b": 6.361, "c": 7.691, "β": 122.33}, "minus_measured": {"volume": 0.15, "a": -0.008, "b": 0.042, "c": 0.052, "β": -0.01}, "volume_above_measured_percent": 1.3, "magnetic_order": "antiferromagnetic"}, {"method": "revPBE+D3", "program": "our DFT code", "values": {"volume": 12.1, "a": 9.382, "b": 6.352, "c": 7.662, "β": 122.04}, "minus_measured": {"volume": 0.16, "a": 0.012, "b": 0.033, "c": 0.023, "β": -0.3}, "volume_above_measured_percent": 1.3, "magnetic_order": "antiferromagnetic", "vCPU_hours": 2.5, "longest_run": "Our DFT code, revPBE+D3 single point with band energies (32 atoms, 252 k-points, bands at 126 k-points, spin-polarised): 1.8 min on 16 vCPUs (AMD EPYC)"}, {"method": "rVV10", "program": "VASP 6.6.1", "values": {"volume": 12.3, "a": 9.421, "b": 6.407, "c": 7.691, "β": 122.01}, "minus_measured": {"volume": 0.36, "a": 0.051, "b": 0.088, "c": 0.052, "β": -0.33}, "volume_above_measured_percent": 3.0, "magnetic_order": "antiferromagnetic"}, {"method": "vdW-DF-cx", "program": "VASP 6.6.1", "values": {"volume": 11.94, "a": 9.33, "b": 6.313, "c": 7.679, "β": 122.33}, "minus_measured": {"volume": 0.0, "a": -0.04, "b": -0.006, "c": 0.04, "β": -0.01}, "volume_above_measured_percent": 0.0, "magnetic_order": "antiferromagnetic"}, {"method": "vdW-DF2", "program": "VASP 6.6.1", "values": {"volume": 13.01, "a": 9.586, "b": 6.563, "c": 7.867, "β": 122.73}, "minus_measured": {"volume": 1.07, "a": 0.216, "b": 0.244, "c": 0.228, "β": 0.39}, "volume_above_measured_percent": 9.0, "magnetic_order": "antiferromagnetic"}, {"method": "vdW-DF3-opt2", "program": "VASP 6.6.1", "values": {"volume": 12.0, "a": 9.333, "b": 6.349, "c": 7.654, "β": 122.18}, "minus_measured": {"volume": 0.06, "a": -0.037, "b": 0.03, "c": 0.015, "β": -0.16}, "volume_above_measured_percent": 0.5, "magnetic_order": "antiferromagnetic"}], "meta-GGAs": [{"method": "LAK", "program": "VASP 6.6.1", "values": {"volume": 12.19, "a": 9.424, "b": 6.381, "c": 7.678, "β": 122.36}, "minus_measured": {"volume": 0.25, "a": 0.054, "b": 0.062, "c": 0.039, "β": 0.02}, "volume_above_measured_percent": 2.1, "magnetic_order": "ferrimagnetic, undecided"}, {"method": "MS2", "program": "VASP 6.6.1", "values": {"volume": 12.05, "a": 9.437, "b": 6.313, "c": 7.735, "β": 123.21}, "minus_measured": {"volume": 0.11, "a": 0.067, "b": -0.006, "c": 0.096, "β": 0.87}, "volume_above_measured_percent": 0.9, "magnetic_order": "ferrimagnetic"}, {"method": "revTPSS", "program": "VASP 6.6.1", "values": {"volume": 12.18, "a": 9.437, "b": 6.339, "c": 7.778, "β": 123.13}, "minus_measured": {"volume": 0.24, "a": 0.067, "b": 0.02, "c": 0.139, "β": 0.79}, "volume_above_measured_percent": 2.0, "magnetic_order": "antiferromagnetic"}, {"method": "r²SCAN", "program": "our DFT code", "values": {"volume": 11.91, "a": 9.352, "b": 6.302, "c": 7.67, "β": 122.55}, "minus_measured": {"volume": -0.03, "a": -0.018, "b": -0.017, "c": 0.031, "β": 0.21}, "volume_above_measured_percent": -0.3, "magnetic_order": "antiferromagnetic", "vCPU_hours": 1.6, "longest_run": "Our DFT code, r²SCAN single point with band energies (32 atoms, 96 k-points, bands at 85 k-points, spin-polarised): 88 s on 16 vCPUs (Intel Xeon)"}, {"method": "r²SCAN", "program": "VASP 6.6.1", "values": {"volume": 11.88, "a": 9.35, "b": 6.299, "c": 7.659, "β": 122.53}, "minus_measured": {"volume": -0.06, "a": -0.02, "b": -0.02, "c": 0.02, "β": 0.19}, "volume_above_measured_percent": -0.5, "magnetic_order": "ferrimagnetic, undecided"}, {"method": "r²SCAN", "program": "ABINIT 10.8.3", "values": {"volume": 11.95, "a": 9.369, "b": 6.315, "c": 7.661, "β": 122.49}, "minus_measured": {"volume": 0.01, "a": -0.001, "b": -0.004, "c": 0.022, "β": 0.15}, "volume_above_measured_percent": 0.1, "magnetic_order": "ferrimagnetic, undecided"}, {"method": "r²SCAN+D3", "program": "our DFT code", "values": {"volume": 11.71, "a": 9.297, "b": 6.268, "c": 7.581, "β": 122.01}, "minus_measured": {"volume": -0.23, "a": -0.073, "b": -0.051, "c": -0.058, "β": -0.33}, "volume_above_measured_percent": -2.0, "magnetic_order": "antiferromagnetic", "vCPU_hours": 2.1, "longest_run": "Our DFT code, r²SCAN+D3 single point with band energies (32 atoms, 120 k-points, bands at 85 k-points, spin-polarised): 2.8 min on 16 vCPUs (Intel Xeon)"}, {"method": "r²SCAN+D4", "program": "our DFT code", "values": {"volume": 11.73, "a": 9.3, "b": 6.273, "c": 7.584, "β": 122.02}, "minus_measured": {"volume": -0.21, "a": -0.07, "b": -0.046, "c": -0.055, "β": -0.32}, "volume_above_measured_percent": -1.8, "magnetic_order": "antiferromagnetic", "vCPU_hours": 1.7, "longest_run": "Our DFT code, r²SCAN+D4 single point with band energies (32 atoms, 120 k-points, bands at 85 k-points, spin-polarised): 55 s on 16 vCPUs (AMD EPYC)"}, {"method": "r²SCAN+rVV10", "program": "our DFT code", "values": {"volume": 11.67, "a": 9.288, "b": 6.262, "c": 7.558, "β": 121.83}, "minus_measured": {"volume": -0.27, "a": -0.082, "b": -0.057, "c": -0.081, "β": -0.51}, "volume_above_measured_percent": -2.3, "magnetic_order": "antiferromagnetic", "vCPU_hours": 2.2, "longest_run": "Our DFT code, r²SCAN+rVV10 single point with band energies (32 atoms, 120 k-points, bands at 85 k-points, spin-polarised): 81 s on 16 vCPUs (AMD EPYC)"}, {"method": "SCAN", "program": "VASP 6.6.1", "values": {"volume": 11.79, "a": 9.34, "b": 6.274, "c": 7.621, "β": 122.34}, "minus_measured": {"volume": -0.15, "a": -0.03, "b": -0.045, "c": -0.018, "β": 0.0}, "volume_above_measured_percent": -1.3, "magnetic_order": "ferrimagnetic, undecided"}], "functionals with a Hubbard U": [{"method": "r²SCAN+U", "program": "our DFT code", "values": {"volume": 11.93, "a": 9.376, "b": 6.298, "c": 7.644, "β": 122.25}, "minus_measured": {"volume": -0.01, "a": 0.006, "b": -0.021, "c": 0.005, "β": -0.09}, "volume_above_measured_percent": -0.1, "magnetic_order": "antiferromagnetic", "vCPU_hours": 2.0, "longest_run": "Our DFT code, r²SCAN+U search for the lowest filling of the orbitals (16 atoms, 16 k-points, spin-polarised, light settings): 96 s on 4 vCPUs (AMD EPYC)"}], "hybrid functionals": [{"method": "B3LYP", "program": "our DFT code", "values": {"volume": 12.56, "a": 9.52, "b": 6.436, "c": 7.895, "β": 123.84}, "minus_measured": {"volume": 0.62, "a": 0.15, "b": 0.117, "c": 0.256, "β": 1.5}, "volume_above_measured_percent": 5.1, "magnetic_order": "antiferromagnetic", "vCPU_hours": 7.2, "longest_run": "Our DFT code, B3LYP single point (32 atoms, 18 k-points, spin-polarised): 7.0 min on 16 vCPUs (Intel Xeon)"}, {"method": "HSE06", "program": "our DFT code", "values": {"volume": 12.2, "a": 9.448, "b": 6.353, "c": 7.797, "β": 123.45}, "minus_measured": {"volume": 0.26, "a": 0.078, "b": 0.034, "c": 0.158, "β": 1.11}, "volume_above_measured_percent": 2.2, "magnetic_order": "antiferromagnetic", "vCPU_hours": 7.1, "longest_run": "Our DFT code, HSE06 single point (32 atoms, 18 k-points, spin-polarised): 5.8 min on 16 vCPUs (AMD EPYC)"}, {"method": "HSE06+D3", "program": "our DFT code", "values": {"volume": 11.74, "a": 9.32, "b": 6.276, "c": 7.58, "β": 122.08}, "minus_measured": {"volume": -0.2, "a": -0.05, "b": -0.043, "c": -0.059, "β": -0.26}, "volume_above_measured_percent": -1.7, "magnetic_order": "antiferromagnetic", "vCPU_hours": 7.8, "longest_run": "Our DFT code, HSE06+D3 single point (32 atoms, 18 k-points, spin-polarised): 7.7 min on 16 vCPUs (Intel Xeon)"}, {"method": "HSEsol", "program": "our DFT code", "values": {"volume": 11.73, "a": 9.321, "b": 6.264, "c": 7.653, "β": 122.85}, "minus_measured": {"volume": -0.21, "a": -0.049, "b": -0.055, "c": 0.014, "β": 0.51}, "volume_above_measured_percent": -1.8, "magnetic_order": "antiferromagnetic", "vCPU_hours": 20, "longest_run": "Our DFT code, HSEsol relaxation (32 atoms, 18 k-points, spin-polarised, 8 steps): 31 min on 16 vCPUs (AMD EPYC)"}, {"method": "PBE0", "program": "our DFT code", "values": {"volume": 12.18, "a": 9.441, "b": 6.348, "c": 7.787, "β": 123.39}, "minus_measured": {"volume": 0.24, "a": 0.071, "b": 0.029, "c": 0.148, "β": 1.05}, "volume_above_measured_percent": 2.0, "magnetic_order": "antiferromagnetic", "vCPU_hours": 8.3, "longest_run": "Our DFT code, PBE0 single point (32 atoms, 18 k-points, spin-polarised): 13 min on 16 vCPUs (AMD EPYC)"}, {"method": "r²SCAN0", "program": "our DFT code", "values": {"volume": 11.81, "a": 9.353, "b": 6.269, "c": 7.625, "β": 122.32}, "minus_measured": {"volume": -0.13, "a": -0.017, "b": -0.05, "c": -0.014, "β": -0.02}, "volume_above_measured_percent": -1.1, "magnetic_order": "ferromagnetic", "vCPU_hours": 6.5, "longest_run": "Our DFT code, r²SCAN0 single point (32 atoms, 18 k-points, spin-polarised): 7.0 min on 16 vCPUs (AMD EPYC)"}, {"method": "r²SCANh", "program": "our DFT code", "values": {"volume": 11.85, "a": 9.351, "b": 6.289, "c": 7.642, "β": 122.46}, "minus_measured": {"volume": -0.09, "a": -0.019, "b": -0.03, "c": 0.003, "β": 0.12}, "volume_above_measured_percent": -0.8, "magnetic_order": "antiferromagnetic", "vCPU_hours": 6.5, "longest_run": "Our DFT code, r²SCANh single point (32 atoms, 18 k-points, spin-polarised): 7.2 min on 16 vCPUs (Intel Xeon)"}]}, "without_a_value": [{"methods": ["r²SCAN-L in VASP"], "why": "Our set-up doesn't run it."}, {"methods": ["OFR2 in VASP"], "why": "Our set-up doesn't run it."}]}